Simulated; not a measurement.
{"formula": "Ba3V4O13", "space_group": "C2/c", "property": "cell", "units": {"volume": "Å³ per atom", "a": "Å", "b": "Å", "c": "Å", "β": "degrees"}, "notes": ["The measured volume is a single paper's, mostly at room temperature, and other papers' can differ from it by 1 or 2%.", "A calculated cell leaves out zero-point and thermal expansion, unless its method names them.", "The starting structure is a measured one from the Crystallography Open Database, with 40 atoms in the primitive cell.", "The ground states with a U are in PBE+U (U = 2.4 eV on V).", "The measured cell has been carried to the calculated one's setting, which needn't be its paper's.", "A method without structure_from relaxed the crystal itself. Its time sums all of its runs on this crystal, with any search of magnetic orders. A method with structure_from starts from that ground state, whose runs its time leaves out, and so does one with relaxed_again_from, which then relaxes the crystal by its own method. Runs on elements and free atoms, which many crystals share, are mostly left out too. Machines differ, so like runs' times can differ severalfold. K-points are counted before symmetry."], "caution": "Some of these results are doubtful; see the notes after them.", "measured": [{"quantity": "volume", "value": 16.68, "conditions": "at an unlisted temperature", "source": "Gatehouse et al., Journal of Solid State Chemistry 71, 390, 1987; COD 1529972"}, {"quantity": "a", "value": 16.1, "conditions": "at an unlisted temperature", "source": "Gatehouse et al., Journal of Solid State Chemistry 71, 390, 1987; COD 1529972"}, {"quantity": "b", "value": 8.947, "conditions": "at an unlisted temperature", "source": "Gatehouse et al., Journal of Solid State Chemistry 71, 390, 1987; COD 1529972"}, {"quantity": "c", "value": 10.173, "conditions": "at an unlisted temperature", "source": "Gatehouse et al., Journal of Solid State Chemistry 71, 390, 1987; COD 1529972"}, {"quantity": "β", "value": 114.39, "conditions": "at an unlisted temperature", "source": "Gatehouse et al., Journal of Solid State Chemistry 71, 390, 1987; COD 1529972"}], "calculated": {"the local density approximation": [{"method": "LDA", "program": "dft", "values": {"volume": 15.76, "a": 15.663, "b": 8.668, "c": 10.007, "β": 111.9}, "minus_measured": {"volume": -0.92, "a": -0.437, "b": -0.279, "c": -0.166, "β": -2.49}, "volume_above_measured_percent": -5.6, "vCPU_hours": 0.55, "longest_run": "LDA relaxation (40 atoms, 12 k-points, 7 steps): 20 s on 16 vCPUs (AMD EPYC)"}], "GGAs": [{"method": "BLYP", "program": "dft", "caution": "Some of these results are doubtful; see the notes after them.", "values": {"volume": 18.4}, "minus_measured": {"volume": 1.72}, "volume_above_measured_percent": 10.3, "vCPU_hours": 0.55, "longest_run": "BLYP single point with band energies (40 atoms, 18 k-points, bands at 29 k-points): 33 s on 16 vCPUs (AMD EPYC)"}, {"method": "PBE", "program": "dft", "caution": "Some of these results are doubtful; see the notes after them.", "values": {"volume": 17.57, "a": 15.933, "b": 9.027, "c": 10.387, "β": 109.8}, "minus_measured": {"volume": 0.89, "a": -0.167, "b": 0.08, "c": 0.214, "β": -4.59}, "volume_above_measured_percent": 5.3, "vCPU_hours": 0.64, "longest_run": "PBE single point with band energies (40 atoms, 18 k-points, bands at 43 k-points): 25 s on 16 vCPUs (Intel Xeon)"}, {"method": "PBEsol", "program": "dft", "values": {"volume": 16.6, "a": 15.774, "b": 8.808, "c": 10.196, "β": 110.36}, "minus_measured": {"volume": -0.08, "a": -0.326, "b": -0.139, "c": 0.023, "β": -4.03}, "volume_above_measured_percent": -0.5, "vCPU_hours": 0.56, "longest_run": "PBEsol relaxation (40 atoms, 12 k-points, 8 steps): 26 s on 16 vCPUs (AMD EPYC)"}, {"method": "revPBE", "program": "dft", "caution": "Some of these results are doubtful; see the notes after them.", "values": {"volume": 18.48}, "minus_measured": {"volume": 1.8}, "volume_above_measured_percent": 10.8, "vCPU_hours": 0.71, "longest_run": "revPBE single point with band energies (40 atoms, 18 k-points, bands at 37 k-points): 43 s on 16 vCPUs (AMD EPYC)"}, {"method": "RPBE", "program": "dft", "caution": "Some of these results are doubtful; see the notes after them.", "values": {"volume": 18.73}, "minus_measured": {"volume": 2.05}, "volume_above_measured_percent": 12.2, "vCPU_hours": 0.61, "longest_run": "RPBE relaxation (40 atoms, 18 k-points, 10 steps): 30 s on 16 vCPUs (AMD EPYC)"}], "GGAs with dispersion forces": [{"method": "PBE+D3", "program": "dft", "values": {"volume": 16.9, "a": 15.903, "b": 8.884, "c": 10.253, "β": 111}, "minus_measured": {"volume": 0.22, "a": -0.197, "b": -0.063, "c": 0.08, "β": -3.39}, "volume_above_measured_percent": 1.3, "vCPU_hours": 0.51, "longest_run": "PBE+D3 relaxation (40 atoms, 12 k-points, 7 steps): 21 s on 16 vCPUs (AMD EPYC)"}, {"method": "revPBE+D3", "program": "dft", "values": {"volume": 17.04, "a": 15.947, "b": 8.907, "c": 10.281, "β": 111}, "minus_measured": {"volume": 0.36, "a": -0.153, "b": -0.04, "c": 0.108, "β": -3.39}, "volume_above_measured_percent": 2.2, "vCPU_hours": 0.55, "longest_run": "revPBE+D3 relaxation (40 atoms, 18 k-points, 8 steps): 33 s on 16 vCPUs (AMD EPYC)"}], "meta-GGAs": [{"method": "r²SCAN", "program": "dft", "values": {"volume": 16.88, "a": 15.966, "b": 8.878, "c": 10.243, "β": 111.6}, "minus_measured": {"volume": 0.2, "a": -0.134, "b": -0.069, "c": 0.07, "β": -2.79}, "volume_above_measured_percent": 1.2, "vCPU_hours": 0.3, "H100_GPU_hours": 0.0026, "longest_run": "r²SCAN single point (40 atoms, 60 k-points): 38 s on 4 vCPUs (AMD EPYC 9R45)"}, {"method": "r²SCAN+D3", "program": "dft", "values": {"volume": 16.57, "a": 15.958, "b": 8.842, "c": 10.167, "β": 112.48}, "minus_measured": {"volume": -0.11, "a": -0.142, "b": -0.105, "c": -0.006, "β": -1.91}, "volume_above_measured_percent": -0.7, "vCPU_hours": 0.53, "longest_run": "r²SCAN+D3 single point with band energies (40 atoms, 18 k-points, bands at 33 k-points): 25 s on 16 vCPUs (AMD EPYC)"}, {"method": "r²SCAN+D4", "program": "dft", "values": {"volume": 16.66, "a": 15.947, "b": 8.848, "c": 10.194, "β": 112.05}, "minus_measured": {"volume": -0.02, "a": -0.153, "b": -0.099, "c": 0.021, "β": -2.34}, "volume_above_measured_percent": -0.1, "vCPU_hours": 0.52, "longest_run": "r²SCAN+D4 single point with band energies (40 atoms, 18 k-points, bands at 46 k-points): 25 s on 16 vCPUs (Intel Xeon)"}, {"method": "r²SCAN+rVV10", "program": "dft", "values": {"volume": 16.44, "a": 15.972, "b": 8.837, "c": 10.128, "β": 113.03}, "minus_measured": {"volume": -0.24, "a": -0.128, "b": -0.11, "c": -0.045, "β": -1.36}, "volume_above_measured_percent": -1.4, "vCPU_hours": 0.63, "longest_run": "r²SCAN+rVV10 relaxation (40 atoms, 12 k-points, 7 steps): 26 s on 16 vCPUs (AMD EPYC)"}], "functionals with a Hubbard U": [{"method": "PBE+U", "program": "dft", "caution": "Some of these results are doubtful; see the notes after them.", "values": {"volume": 17.64, "a": 15.917, "b": 9.056, "c": 10.394, "β": 109.61}, "minus_measured": {"volume": 0.96, "a": -0.183, "b": 0.109, "c": 0.221, "β": -4.78}, "volume_above_measured_percent": 5.7, "vCPU_hours": 0.59, "longest_run": "PBE+U single point with band energies (40 atoms, 48 k-points, bands at 45 k-points): 24 s on 16 vCPUs (AMD EPYC)"}], "hybrid functionals": [{"method": "B3LYP", "program": "dft", "caution": "Some of these results are doubtful; see the notes after them.", "values": {"volume": 17.76, "a": 15.943, "b": 9.106, "c": 10.415, "β": 109.97}, "minus_measured": {"volume": 1.08, "a": -0.157, "b": 0.159, "c": 0.242, "β": -4.42}, "volume_above_measured_percent": 6.5, "vCPU_hours": 1.4, "H100_GPU_hours": 0.0012, "longest_run": "B3LYP relaxation (40 atoms, 6 k-points, 8 steps): 2.8 min on 16 vCPUs (Intel Xeon)"}, {"method": "HSE06", "program": "dft", "values": {"volume": 17.14, "a": 15.832, "b": 8.953, "c": 10.303, "β": 110.15}, "minus_measured": {"volume": 0.46, "a": -0.268, "b": 0.006, "c": 0.13, "β": -4.24}, "volume_above_measured_percent": 2.7, "vCPU_hours": 1.2, "H100_GPU_hours": 0.0012, "longest_run": "HSE06 relaxation (40 atoms, 6 k-points, 8 steps): 92 s on 16 vCPUs (AMD EPYC)"}, {"method": "HSE06+D3", "program": "dft", "values": {"volume": 16.32, "a": 15.803, "b": 8.799, "c": 10.125, "β": 112.01}, "minus_measured": {"volume": -0.36, "a": -0.297, "b": -0.148, "c": -0.048, "β": -2.38}, "volume_above_measured_percent": -2.2, "vCPU_hours": 1.3, "longest_run": "HSE06+D3 relaxation (40 atoms, 6 k-points, 7 steps): 65 s on 16 vCPUs (AMD EPYC)"}, {"method": "HSEsol", "program": "dft", "values": {"volume": 16.45, "a": 15.731, "b": 8.802, "c": 10.161, "β": 110.68}, "minus_measured": {"volume": -0.23, "a": -0.369, "b": -0.145, "c": -0.012, "β": -3.71}, "volume_above_measured_percent": -1.4, "vCPU_hours": 5.3, "H100_GPU_hours": 0.0012, "longest_run": "HSEsol relaxation (40 atoms, 6 k-points, 9 steps): 11 min on 16 vCPUs (AMD EPYC)"}, {"method": "PBE0", "program": "dft", "values": {"volume": 17.12, "a": 15.834, "b": 8.948, "c": 10.296, "β": 110.18}, "minus_measured": {"volume": 0.44, "a": -0.266, "b": 0.001, "c": 0.123, "β": -4.21}, "volume_above_measured_percent": 2.6, "vCPU_hours": 1.7, "H100_GPU_hours": 0.0012, "longest_run": "PBE0 relaxation (40 atoms, 6 k-points, 9 steps): 3.3 min on 16 vCPUs (AMD EPYC)"}, {"method": "r²SCAN0", "program": "dft", "values": {"volume": 16.69, "a": 15.878, "b": 8.859, "c": 10.205, "β": 111.55}, "minus_measured": {"volume": 0.01, "a": -0.222, "b": -0.088, "c": 0.032, "β": -2.84}, "volume_above_measured_percent": 0.0, "vCPU_hours": 1.4, "H100_GPU_hours": 0.0012, "longest_run": "r²SCAN0 relaxation (40 atoms, 6 k-points, 8 steps): 1.9 min on 16 vCPUs (Intel Xeon)"}, {"method": "r²SCANh", "program": "dft", "values": {"volume": 16.8, "a": 15.932, "b": 8.873, "c": 10.227, "β": 111.64}, "minus_measured": {"volume": 0.12, "a": -0.168, "b": -0.074, "c": 0.054, "β": -2.75}, "volume_above_measured_percent": 0.7, "vCPU_hours": 1.0, "H100_GPU_hours": 0.0032, "longest_run": "r²SCANh relaxation (40 atoms, 6 k-points, 7 steps): 66 s on 16 vCPUs (AMD EPYC)"}]}, "notes_on_the_results": {"notes_on_several_methods": [{"methods": ["BLYP", "PBE", "revPBE", "RPBE", "PBE+U", "B3LYP"], "note": "Its relaxation moved far from the starting structure, so its bonding may differ from the real crystal's."}]}}